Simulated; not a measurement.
{"formula": "ZrO2", "space_group": "P2_1/c", "property": "cell", "units": {"volume": "Å³ per atom", "a": "Å", "b": "Å", "c": "Å", "β": "degrees"}, "notes": ["The measured volume is a single paper's, mostly at room temperature, and other papers' can differ from it by 1 or 2%.", "A calculated cell leaves out zero-point and thermal expansion, unless its method names them.", "The starting structure is a measured one from the Crystallography Open Database, with 12 atoms in the primitive cell.", "The measured cell has been carried to the calculated one's setting, which needn't be its paper's.", "A method without structure_from relaxed the crystal itself. Its time sums all of its runs on this crystal, with any search of magnetic orders. A method with structure_from starts from that ground state, whose runs its time leaves out, and so does one with relaxed_again_from, which then relaxes the crystal by its own method. Runs on elements and free atoms, which many crystals share, are mostly left out too. Machines differ, so like runs' times can differ severalfold. K-points are counted before symmetry."], "measured": [{"quantity": "volume", "value": 11.73, "conditions": "at 298 K", "source": "Suzuki-Muresan et al., Journal of Applied Crystallography, 2010; COD 2300296"}, {"quantity": "a", "value": 5.148, "conditions": "at 298 K", "source": "Suzuki-Muresan et al., Journal of Applied Crystallography, 2010; COD 2300296"}, {"quantity": "b", "value": 5.21, "conditions": "at 298 K", "source": "Suzuki-Muresan et al., Journal of Applied Crystallography, 2010; COD 2300296"}, {"quantity": "c", "value": 5.316, "conditions": "at 298 K", "source": "Suzuki-Muresan et al., Journal of Applied Crystallography, 2010; COD 2300296"}, {"quantity": "β", "value": 99.21, "conditions": "at 298 K", "source": "Suzuki-Muresan et al., Journal of Applied Crystallography, 2010; COD 2300296"}], "calculated": {"the local density approximation": [{"method": "LDA", "program": "our DFT code", "values": {"volume": 11.35, "a": 5.085, "b": 5.181, "c": 5.24, "β": 99.51}, "minus_measured": {"volume": -0.38, "a": -0.063, "b": -0.029, "c": -0.076, "β": 0.3}, "volume_above_measured_percent": -3.3, "vCPU_hours": 0.084, "longest_run": "Our DFT code, LDA relaxation (12 atoms, 72 k-points, 8 steps): 24 s on 4 vCPUs (Intel Xeon)"}], "GGAs": [{"method": "BLYP", "program": "our DFT code", "values": {"volume": 12.38, "a": 5.245, "b": 5.272, "c": 5.45, "β": 99.6}, "minus_measured": {"volume": 0.65, "a": 0.097, "b": 0.062, "c": 0.134, "β": 0.39}, "volume_above_measured_percent": 5.6, "vCPU_hours": 0.12, "longest_run": "Our DFT code, BLYP relaxation (12 atoms, 72 k-points, 11 steps): 47 s on 4 vCPUs (Intel Xeon)"}, {"method": "PBE", "program": "our DFT code", "values": {"volume": 12.02, "a": 5.19, "b": 5.242, "c": 5.379, "β": 99.68}, "minus_measured": {"volume": 0.29, "a": 0.042, "b": 0.032, "c": 0.063, "β": 0.47}, "volume_above_measured_percent": 2.5, "vCPU_hours": 0.077, "longest_run": "Our DFT code, PBE relaxation (12 atoms, 72 k-points, 8 steps): 33 s on 4 vCPUs (Intel Xeon)"}, {"method": "PBEsol", "program": "our DFT code", "values": {"volume": 11.63, "a": 5.128, "b": 5.211, "c": 5.296, "β": 99.61}, "minus_measured": {"volume": -0.1, "a": -0.02, "b": 0.001, "c": -0.02, "β": 0.4}, "volume_above_measured_percent": -0.9, "vCPU_hours": 0.092, "longest_run": "Our DFT code, PBEsol relaxation (12 atoms, 72 k-points, 8 steps): 32 s on 4 vCPUs (Intel Xeon)"}, {"method": "revPBE", "program": "our DFT code", "values": {"volume": 12.22, "a": 5.219, "b": 5.261, "c": 5.417, "β": 99.72}, "minus_measured": {"volume": 0.49, "a": 0.071, "b": 0.051, "c": 0.101, "β": 0.51}, "volume_above_measured_percent": 4.1, "vCPU_hours": 0.091, "longest_run": "Our DFT code, revPBE relaxation (12 atoms, 72 k-points, 8 steps): 34 s on 4 vCPUs (Intel Xeon)"}, {"method": "RPBE", "program": "our DFT code", "values": {"volume": 12.29, "a": 5.23, "b": 5.269, "c": 5.431, "β": 99.73}, "minus_measured": {"volume": 0.56, "a": 0.082, "b": 0.059, "c": 0.115, "β": 0.52}, "volume_above_measured_percent": 4.8, "vCPU_hours": 0.084, "longest_run": "Our DFT code, RPBE relaxation (12 atoms, 72 k-points, 8 steps): 35 s on 4 vCPUs (Intel Xeon)"}, {"method": "PBEsol, at 300 K with vibrations, on the crystal relaxed again in that", "program": "Our DFT code; the learned potential PET-OMAD; the learned potential PET-MAD; the learned potential PET-OMat", "relaxed_again_from": "r²SCAN", "calculation": "quasi-harmonic phonons", "notes": ["Learned potentials only chose its wavevectors and screened its stability."], "values": {"volume": 11.74}, "details": {"volume": "and 11.63 without them"}, "minus_measured": {"volume": 0.01}, "vCPU_hours": 1.1, "longest_run": "Our DFT code, PBEsol single point (24 atoms, 40 k-points): 29 s on 4 vCPUs (Intel Xeon)"}], "GGAs with dispersion forces": [{"method": "BEEF-vdW", "program": "VASP 6.6.1", "values": {"volume": 12.12, "a": 5.198, "b": 5.255, "c": 5.397, "β": 99.35}, "minus_measured": {"volume": 0.39, "a": 0.05, "b": 0.045, "c": 0.081, "β": 0.14}, "volume_above_measured_percent": 3.3}, {"method": "optB86b-vdW", "program": "VASP 6.6.1", "values": {"volume": 11.76, "a": 5.138, "b": 5.248, "c": 5.302, "β": 99.2}, "minus_measured": {"volume": 0.03, "a": -0.01, "b": 0.038, "c": -0.014, "β": -0.01}, "volume_above_measured_percent": 0.3}, {"method": "optB88-vdW", "program": "VASP 6.6.1", "values": {"volume": 11.9, "a": 5.162, "b": 5.251, "c": 5.338, "β": 99.27}, "minus_measured": {"volume": 0.17, "a": 0.014, "b": 0.041, "c": 0.022, "β": 0.06}, "volume_above_measured_percent": 1.5}, {"method": "PBE+D3", "program": "our DFT code", "values": {"volume": 11.79, "a": 5.148, "b": 5.233, "c": 5.322, "β": 99.45}, "minus_measured": {"volume": 0.06, "a": 0.0, "b": 0.023, "c": 0.006, "β": 0.24}, "volume_above_measured_percent": 0.5, "vCPU_hours": 0.09, "longest_run": "Our DFT code, PBE+D3 relaxation (12 atoms, 72 k-points, 8 steps): 32 s on 4 vCPUs (Intel Xeon)"}, {"method": "rev-vdW-DF2", "program": "VASP 6.6.1", "values": {"volume": 11.81, "a": 5.15, "b": 5.244, "c": 5.319, "β": 99.34}, "minus_measured": {"volume": 0.08, "a": 0.002, "b": 0.034, "c": 0.003, "β": 0.13}, "volume_above_measured_percent": 0.7}, {"method": "revPBE+D3", "program": "our DFT code", "values": {"volume": 11.72, "a": 5.129, "b": 5.249, "c": 5.29, "β": 99.15}, "minus_measured": {"volume": -0.01, "a": -0.019, "b": 0.039, "c": -0.026, "β": -0.06}, "volume_above_measured_percent": -0.1, "vCPU_hours": 0.076, "longest_run": "Our DFT code, revPBE+D3 relaxation (12 atoms, 72 k-points, 8 steps): 21 s on 4 vCPUs (AMD EPYC)"}, {"method": "rVV10", "program": "VASP 6.6.1", "values": {"volume": 12.18, "a": 5.208, "b": 5.27, "c": 5.396, "β": 99.33}, "minus_measured": {"volume": 0.45, "a": 0.06, "b": 0.06, "c": 0.08, "β": 0.12}, "volume_above_measured_percent": 3.8}, {"method": "vdW-DF-cx", "program": "VASP 6.6.1", "values": {"volume": 11.63, "a": 5.115, "b": 5.246, "c": 5.266, "β": 99.12}, "minus_measured": {"volume": -0.1, "a": -0.033, "b": 0.036, "c": -0.05, "β": -0.09}, "volume_above_measured_percent": -0.9}, {"method": "vdW-DF2", "program": "VASP 6.6.1", "values": {"volume": 12.6, "a": 5.27, "b": 5.301, "c": 5.482, "β": 99.23}, "minus_measured": {"volume": 0.87, "a": 0.122, "b": 0.091, "c": 0.166, "β": 0.02}, "volume_above_measured_percent": 7.4}, {"method": "vdW-DF3-opt2", "program": "VASP 6.6.1", "values": {"volume": 11.76, "a": 5.143, "b": 5.24, "c": 5.309, "β": 99.32}, "minus_measured": {"volume": 0.03, "a": -0.005, "b": 0.03, "c": -0.007, "β": 0.11}, "volume_above_measured_percent": 0.3}], "meta-GGAs": [{"method": "LAK", "program": "VASP 6.6.1", "values": {"volume": 12.16, "a": 5.209, "b": 5.239, "c": 5.417, "β": 99.26}, "minus_measured": {"volume": 0.43, "a": 0.061, "b": 0.029, "c": 0.101, "β": 0.05}, "volume_above_measured_percent": 3.7}, {"method": "MS2", "program": "VASP 6.6.1", "values": {"volume": 11.76, "a": 5.145, "b": 5.228, "c": 5.319, "β": 99.44}, "minus_measured": {"volume": 0.03, "a": -0.003, "b": 0.018, "c": 0.003, "β": 0.23}, "volume_above_measured_percent": 0.3}, {"method": "revTPSS", "program": "VASP 6.6.1", "values": {"volume": 11.8, "a": 5.14, "b": 5.262, "c": 5.301, "β": 99.19}, "minus_measured": {"volume": 0.07, "a": -0.008, "b": 0.052, "c": -0.015, "β": -0.02}, "volume_above_measured_percent": 0.6}, {"method": "r²SCAN", "program": "our DFT code", "values": {"volume": 11.81, "a": 5.154, "b": 5.226, "c": 5.332, "β": 99.41}, "minus_measured": {"volume": 0.08, "a": 0.006, "b": 0.016, "c": 0.016, "β": 0.2}, "volume_above_measured_percent": 0.7, "vCPU_hours": 0.16, "longest_run": "Our DFT code, r²SCAN relaxation (12 atoms, 72 k-points, 6 steps): 70 s on 4 vCPUs (Intel Xeon)"}, {"method": "r²SCAN", "program": "VASP 6.6.1", "values": {"volume": 11.8, "a": 5.154, "b": 5.226, "c": 5.331, "β": 99.41}, "minus_measured": {"volume": 0.07, "a": 0.006, "b": 0.016, "c": 0.015, "β": 0.2}, "volume_above_measured_percent": 0.6}, {"method": "r²SCAN+D3", "program": "our DFT code", "values": {"volume": 11.69, "a": 5.132, "b": 5.226, "c": 5.298, "β": 99.24}, "minus_measured": {"volume": -0.04, "a": -0.016, "b": 0.016, "c": -0.018, "β": 0.03}, "volume_above_measured_percent": -0.4, "vCPU_hours": 0.12, "longest_run": "Our DFT code, r²SCAN+D3 relaxation (12 atoms, 72 k-points, 8 steps): 30 s on 4 vCPUs (AMD EPYC)"}, {"method": "r²SCAN+D4", "program": "our DFT code", "values": {"volume": 11.72, "a": 5.14, "b": 5.223, "c": 5.31, "β": 99.31}, "minus_measured": {"volume": -0.01, "a": -0.008, "b": 0.013, "c": -0.006, "β": 0.1}, "volume_above_measured_percent": -0.1, "vCPU_hours": 0.13, "longest_run": "Our DFT code, r²SCAN+D4 relaxation (12 atoms, 72 k-points, 8 steps): 48 s on 4 vCPUs (Intel Xeon)"}, {"method": "r²SCAN+rVV10", "program": "our DFT code", "values": {"volume": 11.68, "a": 5.128, "b": 5.233, "c": 5.29, "β": 99.14}, "minus_measured": {"volume": -0.05, "a": -0.02, "b": 0.023, "c": -0.026, "β": -0.07}, "volume_above_measured_percent": -0.4, "vCPU_hours": 0.21, "longest_run": "Our DFT code, r²SCAN+rVV10 relaxation (12 atoms, 72 k-points, 8 steps): 24 s on 16 vCPUs (Intel Xeon)"}, {"method": "SCAN", "program": "VASP 6.6.1", "values": {"volume": 11.79, "a": 5.154, "b": 5.223, "c": 5.327, "β": 99.42}, "minus_measured": {"volume": 0.06, "a": 0.006, "b": 0.013, "c": 0.011, "β": 0.21}, "volume_above_measured_percent": 0.5}, {"method": "r²SCAN, at 300 K with vibrations", "program": "Our DFT code; the learned potential PET-OMAD; the learned potential PET-MAD; the learned potential PET-OMat", "structure_from": "r²SCAN", "calculation": "quasi-harmonic phonons", "notes": ["Learned potentials only chose its wavevectors and screened its stability."], "values": {"volume": 11.92}, "details": {"volume": "and 11.81 without them"}, "minus_measured": {"volume": 0.19}, "vCPU_hours": 11, "longest_run": "Our DFT code, r²SCAN single point (48 atoms, 18 k-points): 68 s on 16 vCPUs (AMD EPYC)"}], "hybrid functionals": [{"method": "B3LYP", "program": "our DFT code", "values": {"volume": 12.04, "a": 5.202, "b": 5.225, "c": 5.391, "β": 99.53}, "minus_measured": {"volume": 0.31, "a": 0.054, "b": 0.015, "c": 0.075, "β": 0.32}, "volume_above_measured_percent": 2.7, "vCPU_hours": 1.0, "longest_run": "Our DFT code, B3LYP relaxation (12 atoms, 3×3×3 k-mesh, 8 steps): 2.8 min on 16 vCPUs (Intel Xeon)"}, {"method": "HSE06", "program": "our DFT code", "values": {"volume": 11.71, "a": 5.151, "b": 5.197, "c": 5.324, "β": 99.58}, "minus_measured": {"volume": -0.02, "a": 0.003, "b": -0.013, "c": 0.008, "β": 0.37}, "volume_above_measured_percent": -0.2, "vCPU_hours": 0.88, "longest_run": "Our DFT code, HSE06 single point with band energies (12 atoms, 40 k-points, bands at 3 k-points): 91 s on 16 vCPUs (Intel Xeon)"}, {"method": "HSE06+D3", "program": "our DFT code", "values": {"volume": 11.41, "a": 5.095, "b": 5.194, "c": 5.243, "β": 99.21}, "minus_measured": {"volume": -0.32, "a": -0.053, "b": -0.016, "c": -0.073, "β": 0.0}, "volume_above_measured_percent": -2.7, "vCPU_hours": 0.74, "longest_run": "Our DFT code, HSE06+D3 relaxation (12 atoms, 3×3×3 k-mesh, 6 steps): 74 s on 16 vCPUs (AMD EPYC)"}, {"method": "HSEsol", "program": "our DFT code", "values": {"volume": 11.46, "a": 5.11, "b": 5.18, "c": 5.269, "β": 99.49}, "minus_measured": {"volume": -0.27, "a": -0.038, "b": -0.03, "c": -0.047, "β": 0.28}, "volume_above_measured_percent": -2.3, "vCPU_hours": 0.54, "longest_run": "Our DFT code, r²SCAN relaxation (12 atoms, 72 k-points, 6 steps): 70 s on 4 vCPUs (Intel Xeon)"}, {"method": "PBE0", "program": "our DFT code", "values": {"volume": 11.71, "a": 5.151, "b": 5.198, "c": 5.323, "β": 99.51}, "minus_measured": {"volume": -0.02, "a": 0.003, "b": -0.012, "c": 0.007, "β": 0.3}, "volume_above_measured_percent": -0.1, "vCPU_hours": 0.56, "longest_run": "Our DFT code, r²SCAN relaxation (12 atoms, 72 k-points, 6 steps): 70 s on 4 vCPUs (Intel Xeon)"}, {"method": "r²SCAN0", "program": "our DFT code", "values": {"volume": 11.62, "a": 5.132, "b": 5.195, "c": 5.3, "β": 99.33}, "minus_measured": {"volume": -0.11, "a": -0.016, "b": -0.015, "c": -0.016, "β": 0.12}, "volume_above_measured_percent": -0.9, "vCPU_hours": 0.69, "longest_run": "Our DFT code, r²SCAN0 relaxation (12 atoms, 3×3×3 k-mesh, 7 steps): 88 s on 16 vCPUs (AMD EPYC)"}, {"method": "r²SCANh", "program": "our DFT code", "values": {"volume": 11.73, "a": 5.145, "b": 5.212, "c": 5.318, "β": 99.37}, "minus_measured": {"volume": 0.0, "a": -0.003, "b": 0.002, "c": 0.002, "β": 0.16}, "volume_above_measured_percent": 0.0, "vCPU_hours": 0.64, "longest_run": "Our DFT code, r²SCAN relaxation (12 atoms, 72 k-points, 6 steps): 70 s on 4 vCPUs (Intel Xeon)"}]}, "without_a_value": [{"methods": ["AM05 in VASP"], "why": "It gave no result. The electrons did not reach self-consistency."}, {"methods": ["OFR2 in VASP"], "why": "Our set-up doesn't run it."}, {"methods": ["AFQMC on the volume, on r²SCAN in our DFT code"], "why": "It ran, and gave no value of this that we count. Its report says: Volume by AFQMC: not settled, since its energy and stress in r²SCAN don't follow the volume smoothly, as happens near a transition."}]}